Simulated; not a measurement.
{"formula": "Ag", "space_group": "Fm-3m", "property": "cell", "units": {"volume": "Å³ per atom", "a": "Å"}, "notes": ["The measured volume is a single paper's, mostly at room temperature, and other papers' can differ from it by 1 or 2%.", "A calculated cell leaves out zero-point and thermal expansion, unless its method names them.", "The starting structure is a measured one from the Crystallography Open Database, with 1 atom in the primitive cell.", "A method without structure_from relaxed the crystal itself. Its time sums all of its runs on this crystal, with any search of magnetic orders. A method with structure_from starts from that ground state, whose runs its time leaves out, and so does one with relaxed_again_from, which then relaxes the crystal by its own method. Runs on elements and free atoms, which many crystals share, are mostly left out too. Machines differ, so like runs' times can differ severalfold. K-points are counted before symmetry."], "measured": [{"quantity": "volume", "value": 17.05, "conditions": "at 293 K", "source": "Suh et al., Journal of Materials Science, 1988; COD 9013045"}, {"quantity": "a", "value": 4.086, "conditions": "at 293 K", "source": "Suh et al., Journal of Materials Science, 1988; COD 9013045"}], "calculated": {"the local density approximation": [{"method": "LDA", "program": "our DFT code", "values": {"volume": 16.01, "a": 4.001}, "minus_measured": {"volume": -1.04, "a": -0.085}, "volume_above_measured_percent": -6.1, "vCPU_hours": 0.024, "longest_run": "Our DFT code, LDA relaxation (1 atom, 23×23×23 k-mesh, 4 steps): 9 s on 4 vCPUs (AMD EPYC)"}], "GGAs": [{"method": "AM05", "program": "VASP 6.6.1", "values": {"volume": 16.65, "a": 4.054}, "minus_measured": {"volume": -0.4, "a": -0.032}, "volume_above_measured_percent": -2.3}, {"method": "BLYP", "program": "our DFT code", "values": {"volume": 19.27, "a": 4.256}, "minus_measured": {"volume": 2.22, "a": 0.17}, "volume_above_measured_percent": 13.0, "vCPU_hours": 0.024, "longest_run": "Our DFT code, BLYP relaxation (1 atom, 17×17×17 k-mesh, 8 steps): 7 s on 4 vCPUs (AMD EPYC)"}, {"method": "PBE", "program": "our DFT code", "values": {"volume": 17.85, "a": 4.149}, "minus_measured": {"volume": 0.8, "a": 0.063}, "volume_above_measured_percent": 4.7, "vCPU_hours": 0.014, "longest_run": "Our DFT code, PBE relaxation (1 atom, 23×23×23 k-mesh, 4 steps): 5 s on 4 vCPUs (AMD EPYC)"}, {"method": "PBEsol", "program": "our DFT code", "values": {"volume": 16.65, "a": 4.054}, "minus_measured": {"volume": -0.4, "a": -0.032}, "volume_above_measured_percent": -2.3, "vCPU_hours": 0.026, "longest_run": "Our DFT code, PBEsol relaxation (1 atom, 23×23×23 k-mesh, 4 steps): 10 s on 4 vCPUs (AMD EPYC)"}, {"method": "revPBE", "program": "our DFT code", "values": {"volume": 18.42, "a": 4.192}, "minus_measured": {"volume": 1.37, "a": 0.106}, "volume_above_measured_percent": 8.0, "vCPU_hours": 0.021, "longest_run": "Our DFT code, revPBE relaxation (1 atom, 22×22×22 k-mesh, 4 steps): 7 s on 4 vCPUs (AMD EPYC)"}, {"method": "RPBE", "program": "our DFT code", "values": {"volume": 18.67, "a": 4.211}, "minus_measured": {"volume": 1.62, "a": 0.125}, "volume_above_measured_percent": 9.5, "vCPU_hours": 0.022, "longest_run": "Our DFT code, RPBE relaxation (1 atom, 22×22×22 k-mesh, 4 steps): 8 s on 4 vCPUs (AMD EPYC)"}, {"method": "PBEsol, at 300 K with vibrations, on the crystal relaxed again in that", "program": "Our DFT code; the learned potential PET-OMAD; the learned potential PET-MAD; the learned potential PET-OMat", "relaxed_again_from": "r²SCAN", "calculation": "quasi-harmonic phonons", "notes": ["Learned potentials only chose its wavevectors and screened its stability."], "values": {"volume": 16.93}, "details": {"volume": "and 16.65 without them"}, "minus_measured": {"volume": -0.12}, "vCPU_hours": 0.47, "longest_run": "Our DFT code, PBEsol single point (6 atoms, 288 k-points): 38 s on 4 vCPUs (AMD EPYC)"}], "GGAs with dispersion forces": [{"method": "BEEF-vdW", "program": "VASP 6.6.1", "values": {"volume": 18.68, "a": 4.212}, "minus_measured": {"volume": 1.63, "a": 0.126}, "volume_above_measured_percent": 9.5}, {"method": "optB86b-vdW", "program": "VASP 6.6.1", "values": {"volume": 17.16, "a": 4.094}, "minus_measured": {"volume": 0.11, "a": 0.008}, "volume_above_measured_percent": 0.6}, {"method": "optB88-vdW", "program": "VASP 6.6.1", "values": {"volume": 17.66, "a": 4.134}, "minus_measured": {"volume": 0.61, "a": 0.048}, "volume_above_measured_percent": 3.6}, {"method": "PBE+D3", "program": "our DFT code", "values": {"volume": 16.89, "a": 4.073}, "minus_measured": {"volume": -0.16, "a": -0.013}, "volume_above_measured_percent": -0.9, "vCPU_hours": 0.014, "longest_run": "Our DFT code, PBE+D3 relaxation (1 atom, 23×23×23 k-mesh, 4 steps): 4 s on 4 vCPUs (AMD EPYC)"}, {"method": "rev-vdW-DF2", "program": "VASP 6.6.1", "values": {"volume": 17.27, "a": 4.103}, "minus_measured": {"volume": 0.22, "a": 0.017}, "volume_above_measured_percent": 1.3}, {"method": "revPBE+D3", "program": "our DFT code", "values": {"volume": 16.53, "a": 4.044}, "minus_measured": {"volume": -0.52, "a": -0.042}, "volume_above_measured_percent": -3.1, "vCPU_hours": 0.022, "longest_run": "Our DFT code, revPBE+D3 relaxation (1 atom, 23×23×23 k-mesh, 4 steps): 8 s on 4 vCPUs (AMD EPYC)"}, {"method": "rVV10", "program": "VASP 6.6.1", "values": {"volume": 18.13, "a": 4.17}, "minus_measured": {"volume": 1.08, "a": 0.084}, "volume_above_measured_percent": 6.3}, {"method": "vdW-DF-cx", "program": "VASP 6.6.1", "values": {"volume": 16.79, "a": 4.065}, "minus_measured": {"volume": -0.26, "a": -0.021}, "volume_above_measured_percent": -1.6}, {"method": "vdW-DF2", "program": "VASP 6.6.1", "values": {"volume": 20.2, "a": 4.323}, "minus_measured": {"volume": 3.15, "a": 0.237}, "volume_above_measured_percent": 18.4}, {"method": "vdW-DF3-opt2", "program": "VASP 6.6.1", "values": {"volume": 17.17, "a": 4.096}, "minus_measured": {"volume": 0.12, "a": 0.01}, "volume_above_measured_percent": 0.7}], "meta-GGAs": [{"method": "LAK", "program": "VASP 6.6.1", "values": {"volume": 19.34, "a": 4.261}, "minus_measured": {"volume": 2.29, "a": 0.175}, "volume_above_measured_percent": 13.4}, {"method": "MS2", "program": "VASP 6.6.1", "values": {"volume": 16.72, "a": 4.06}, "minus_measured": {"volume": -0.33, "a": -0.026}, "volume_above_measured_percent": -1.9}, {"method": "OFR2", "program": "VASP 6.6.1", "values": {"volume": 16.81, "a": 4.066}, "minus_measured": {"volume": -0.24, "a": -0.02}, "volume_above_measured_percent": -1.4}, {"method": "revTPSS", "program": "VASP 6.6.1", "values": {"volume": 16.62, "a": 4.051}, "minus_measured": {"volume": -0.43, "a": -0.035}, "volume_above_measured_percent": -2.6}, {"method": "r²SCAN", "program": "our DFT code", "values": {"volume": 17.3, "a": 4.105}, "minus_measured": {"volume": 0.25, "a": 0.019}, "volume_above_measured_percent": 1.4, "vCPU_hours": 0.021, "longest_run": "Our DFT code, r²SCAN relaxation (1 atom, 17×17×17 k-mesh, 4 steps): 6 s on 4 vCPUs (Intel Xeon)"}, {"method": "r²SCAN", "program": "VASP 6.6.1", "values": {"volume": 17.3, "a": 4.106}, "minus_measured": {"volume": 0.25, "a": 0.02}, "volume_above_measured_percent": 1.5}, {"method": "r²SCAN+D3", "program": "our DFT code", "values": {"volume": 16.87, "a": 4.071}, "minus_measured": {"volume": -0.18, "a": -0.015}, "volume_above_measured_percent": -1.1, "vCPU_hours": 0.037, "longest_run": "Our DFT code, r²SCAN+D3 relaxation (1 atom, 23×23×23 k-mesh, 4 steps): 14 s on 4 vCPUs (AMD EPYC)"}, {"method": "r²SCAN+D4", "program": "our DFT code", "values": {"volume": 17.03, "a": 4.084}, "minus_measured": {"volume": -0.02, "a": -0.002}, "volume_above_measured_percent": -0.1, "vCPU_hours": 0.034, "longest_run": "Our DFT code, r²SCAN+D4 relaxation (1 atom, 23×23×23 k-mesh, 4 steps): 14 s on 4 vCPUs (AMD EPYC)"}, {"method": "r²SCAN+rVV10", "program": "our DFT code", "values": {"volume": 16.94, "a": 4.077}, "minus_measured": {"volume": -0.11, "a": -0.009}, "volume_above_measured_percent": -0.7, "vCPU_hours": 0.04, "longest_run": "Our DFT code, r²SCAN+rVV10 relaxation (1 atom, 23×23×23 k-mesh, 4 steps): 15 s on 4 vCPUs (AMD EPYC)"}, {"method": "SCAN", "program": "VASP 6.6.1", "values": {"volume": 17.04, "a": 4.085}, "minus_measured": {"volume": -0.01, "a": -0.001}, "volume_above_measured_percent": -0.1}, {"method": "r²SCAN, at 300 K with vibrations", "program": "Our DFT code; the learned potential PET-OMAD; the learned potential PET-MAD; the learned potential PET-OMat", "structure_from": "r²SCAN", "calculation": "quasi-harmonic phonons", "notes": ["Learned potentials only chose its wavevectors and screened its stability."], "values": {"volume": 17.63}, "details": {"volume": "and 17.30 without them"}, "minus_measured": {"volume": 0.58}, "vCPU_hours": 0.58, "longest_run": "Our DFT code, r²SCAN single point (6 atoms, 280 k-points): 51 s on 4 vCPUs (AMD EPYC)"}], "hybrid functionals": [{"method": "B3LYP", "program": "our DFT code", "values": {"volume": 18.91, "a": 4.229}, "minus_measured": {"volume": 1.86, "a": 0.143}, "volume_above_measured_percent": 10.9, "vCPU_hours": 0.34, "longest_run": "Our DFT code, B3LYP relaxation (1 atom, 14×14×14 k-mesh, 6 steps): 70 s on 16 vCPUs (AMD EPYC)"}, {"method": "HSE06", "program": "our DFT code", "values": {"volume": 17.74, "a": 4.14}, "minus_measured": {"volume": 0.69, "a": 0.054}, "volume_above_measured_percent": 4.1, "vCPU_hours": 0.26, "longest_run": "Our DFT code, HSE06 relaxation (1 atom, 14×14×14 k-mesh, 4 steps): 53 s on 16 vCPUs (Intel Xeon)"}, {"method": "HSE06+D3", "program": "our DFT code", "values": {"volume": 16.48, "a": 4.04}, "minus_measured": {"volume": -0.57, "a": -0.046}, "volume_above_measured_percent": -3.3, "vCPU_hours": 0.48, "longest_run": "Our DFT code, HSE06+D3 relaxation (1 atom, 14×14×14 k-mesh, 5 steps): 97 s on 16 vCPUs (AMD EPYC)"}, {"method": "HSEsol", "program": "our DFT code", "values": {"volume": 16.85, "a": 4.07}, "minus_measured": {"volume": -0.2, "a": -0.016}, "volume_above_measured_percent": -1.2, "vCPU_hours": 0.85, "longest_run": "Our DFT code, HSEsol relaxation (1 atom, 14×14×14 k-mesh, 5 steps): 3.1 min on 16 vCPUs (AMD EPYC)"}, {"method": "PBE0", "program": "our DFT code", "values": {"volume": 17.68, "a": 4.135}, "minus_measured": {"volume": 0.63, "a": 0.049}, "volume_above_measured_percent": 3.7, "vCPU_hours": 0.23, "longest_run": "Our DFT code, PBE0 relaxation (1 atom, 14×14×14 k-mesh, 4 steps): 46 s on 16 vCPUs (AMD EPYC)"}, {"method": "r²SCAN0", "program": "our DFT code", "values": {"volume": 17.44, "a": 4.117}, "minus_measured": {"volume": 0.39, "a": 0.031}, "volume_above_measured_percent": 2.3, "vCPU_hours": 0.26, "longest_run": "Our DFT code, r²SCAN0 relaxation (1 atom, 14×14×14 k-mesh, 4 steps): 53 s on 16 vCPUs (AMD EPYC)"}, {"method": "r²SCANh", "program": "our DFT code", "values": {"volume": 17.34, "a": 4.109}, "minus_measured": {"volume": 0.29, "a": 0.023}, "volume_above_measured_percent": 1.7, "vCPU_hours": 0.21, "longest_run": "Our DFT code, r²SCANh relaxation (1 atom, 14×14×14 k-mesh, 4 steps): 43 s on 16 vCPUs (AMD EPYC)"}]}, "without_a_value": [{"methods": ["AFQMC on the volume, on r²SCAN in our DFT code"], "why": "Our set-up doesn't run it: As it's set up here, AFQMC walks closed shells at one k-point, so it takes only an insulator without moments, and this crystal isn't one."}]}